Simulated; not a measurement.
{"formula": "CaMgSi2O6", "space_group": "C2/c", "property": "thermal expansion", "units": {"mean linear thermal expansion": "10⁻⁶/K"}, "notes": ["The starting structure is a measured one from the Crystallography Open Database, with 20 atoms in the primitive cell.", "A method without structure_from relaxed the crystal itself. Its time sums all of its runs on this crystal, with any search of magnetic orders. A method with structure_from starts from that ground state, whose runs its time leaves out, and so does one with relaxed_again_from, which then relaxes the crystal by its own method. Runs on elements and free atoms, which many crystals share, are mostly left out too. Machines differ, so like runs' times can differ severalfold. K-points are counted before symmetry."], "notes_on_several_methods": [{"methods": "all", "note": "This first-order formula was chosen here over the full quasi-harmonic one because it matched measured expansions better, and this crystal may have been among those compared."}], "measured": [{"quantity": "mean linear thermal expansion", "value": 11.1, "conditions": "a mean over that range, from 297 to 1,273 K, by x-ray diffraction, on a natural single crystal", "source": "Cameron et al., American Mineralogist, 1973"}], "calculated": {"learned potentials": [{"method": "PET-MAD, quasi-harmonic to first order, on a structure that the potential relaxed and DFT didn't", "program": "the learned potential PET-MAD", "relaxed_again_from": "r²SCAN", "calculation": "quasi-harmonic phonons in a learned potential", "qualified_as": {"mean linear thermal expansion": "a mean over directions"}, "values": {"mean linear thermal expansion": 10.4}, "minus_measured": {"mean linear thermal expansion": -0.7}, "vCPU_hours": 0.19, "longest_run": "The learned potential PET-MAD, relaxation, and quasi-harmonic phonons in supercells (20-atom unit cell): 2.5 min on 4 vCPUs (AMD EPYC)"}, {"method": "PET-OMAD, quasi-harmonic to first order, on a structure that the potential relaxed and DFT didn't", "program": "the learned potential PET-OMAD", "relaxed_again_from": "r²SCAN", "calculation": "quasi-harmonic phonons in a learned potential", "qualified_as": {"mean linear thermal expansion": "a mean over directions"}, "values": {"mean linear thermal expansion": 10.0}, "minus_measured": {"mean linear thermal expansion": -1.1}, "vCPU_hours": 0.14, "longest_run": "The learned potential PET-OMAD, relaxation, and quasi-harmonic phonons in supercells (20-atom unit cell): 1.9 min on 4 vCPUs (AMD EPYC)"}, {"method": "PET-OMat, quasi-harmonic to first order, on a structure that the potential relaxed and DFT didn't", "program": "the learned potential PET-OMat", "relaxed_again_from": "r²SCAN", "calculation": "quasi-harmonic phonons in a learned potential", "qualified_as": {"mean linear thermal expansion": "a mean over directions"}, "values": {"mean linear thermal expansion": 9.99}, "minus_measured": {"mean linear thermal expansion": -1.11}, "vCPU_hours": 0.14, "longest_run": "The learned potential PET-OMat, relaxation, and quasi-harmonic phonons in supercells (20-atom unit cell): 1.8 min on 4 vCPUs (AMD EPYC)"}], "GGAs": [{"method": "PBEsol, quasi-harmonic to first order, on the crystal relaxed again in that", "program": "The DFT code; the learned potential PET-OMAD; the learned potential PET-MAD; the learned potential PET-OMat", "relaxed_again_from": "r²SCAN", "calculation": "quasi-harmonic phonons", "qualified_as": {"mean linear thermal expansion": "a mean over directions"}, "notes": ["Learned potentials only chose its wavevectors and screened its stability."], "values": {"mean linear thermal expansion": 10.8}, "minus_measured": {"mean linear thermal expansion": -0.3}, "vCPU_hours": 1.9, "longest_run": "PBEsol single point (40 atoms, 3×3×3 k-mesh): 49 s on 4 vCPUs (Intel Xeon)"}], "meta-GGAs": [{"method": "r²SCAN, quasi-harmonic to first order", "program": "The DFT code; the learned potential PET-OMAD; the learned potential PET-MAD; the learned potential PET-OMat", "structure_from": "r²SCAN", "calculation": "quasi-harmonic phonons", "qualified_as": {"mean linear thermal expansion": "a mean over directions"}, "notes": ["Learned potentials only chose its wavevectors and screened its stability."], "values": {"mean linear thermal expansion": 9.95}, "minus_measured": {"mean linear thermal expansion": -1.15}, "vCPU_hours": 4.0, "longest_run": "r²SCAN single point (40 atoms, 3×3×3 k-mesh): 43 s on 16 vCPUs (AMD EPYC)"}]}}